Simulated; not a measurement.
{"formula": "Ti2AlN", "space_group": "P6_3/mmc", "property": "stiffness", "units": {"bulk modulus": "GPa", "isotropic shear modulus": "GPa", "isotropic Young's modulus": "GPa", "hardness": "GPa"}, "notes": ["Crystals usually soften as they warm, so a modulus that is measured at room temperature tends to lie below the true one at 0 K.", "A hardness depends on the load, and on the sample's defects and grain size.", "The starting structure is a calculated one from the Materials Project, with 8 atoms in the primitive cell.", "A method without structure_from relaxed the crystal itself. Its time sums all of its runs on this crystal, with any search of magnetic orders. A method with structure_from starts from that ground state, whose runs its time leaves out, and so does one with relaxed_again_from, which then relaxes the crystal by its own method. Runs on elements and free atoms, which many crystals share, are mostly left out too. Machines differ, so like runs' times can differ severalfold. K-points are counted before symmetry."], "notes_on_several_methods": [{"methods": ["B3LYP", "PBE0", "r²SCAN0", "r²SCANh"], "note": "With unscreened exchange a metal's shear constants may be further off."}, {"methods": ["B3LYP", "HSE06", "HSE06+D3", "HSEsol", "PBE0", "r²SCAN0", "r²SCANh"], "note": "Those differ slightly, which adds to the error of any difference between the runs, and can by itself fail a check."}], "caution": "Some of these results are doubtful; see the notes after them.", "measured": [{"quantity": "bulk modulus", "value": 169, "conditions": "by x-ray diffraction under pressure, on a powder", "source": "Manoun et al., Journal of Physics and Chemistry of Solids, 2006"}, {"quantity": "isotropic shear modulus", "value": 112, "conditions": "by ultrasonic pulse echo", "source": "quoted by Ganguly, thesis, 2006"}, {"quantity": "isotropic Young's modulus", "value": 277, "conditions": "by ultrasonic pulse echo", "source": "quoted by Ganguly, thesis, 2006"}, {"quantity": "hardness", "value": 4, "conditions": "a Vickers hardness, under 10 N, at room temperature, by indentation, on a polycrystal of 97% density", "source": "Salvo et al., Materials, 2021"}], "calculated": {"learned potentials": [{"method": "PET-MAD, Reuss's bound at 300 K, on a structure that the potential relaxed and DFT didn't", "program": "the learned potential PET-MAD", "relaxed_again_from": "r²SCAN", "calculation": "quasi-harmonic phonons in a learned potential", "values": {"bulk modulus": 138}, "details": {"bulk modulus": "and 137.7 at 0 K without vibrations"}, "minus_measured": {"bulk modulus": -31}, "vCPU_hours": 0.22, "longest_run": "The learned potential PET-MAD, relaxation, and quasi-harmonic phonons in supercells (8-atom unit cell): 3.1 min on 4 vCPUs (AMD EPYC)"}, {"method": "PET-OMAD, Reuss's bound at 300 K, on a structure that the potential relaxed and DFT didn't", "program": "the learned potential PET-OMAD", "relaxed_again_from": "r²SCAN", "calculation": "quasi-harmonic phonons in a learned potential", "values": {"bulk modulus": 136}, "details": {"bulk modulus": "and 143.6 at 0 K without vibrations"}, "minus_measured": {"bulk modulus": -33}, "vCPU_hours": 0.21, "longest_run": "The learned potential PET-OMAD, relaxation, and quasi-harmonic phonons in supercells (8-atom unit cell): 3.1 min on 4 vCPUs (AMD EPYC)"}, {"method": "PET-OMat, Reuss's bound at 300 K, on a structure that the potential relaxed and DFT didn't", "program": "the learned potential PET-OMat", "relaxed_again_from": "r²SCAN", "calculation": "quasi-harmonic phonons in a learned potential", "values": {"bulk modulus": 136}, "details": {"bulk modulus": "and 144.7 at 0 K without vibrations"}, "minus_measured": {"bulk modulus": -33}, "vCPU_hours": 0.21, "longest_run": "The learned potential PET-OMat, relaxation, and quasi-harmonic phonons in supercells (8-atom unit cell): 3.1 min on 4 vCPUs (AMD EPYC)"}], "the local density approximation": [{"method": "LDA", "program": "our DFT code", "structure_from": "LDA", "calculation": "small strains", "values": {"bulk modulus": 174, "isotropic shear modulus": 129, "isotropic Young's modulus": 310}, "minus_measured": {"bulk modulus": 5, "isotropic shear modulus": 17, "isotropic Young's modulus": 33}, "vCPU_hours": 0.44, "longest_run": "Our DFT code, LDA relaxation in a fixed cell for the elastic constants (8 atoms, 2,645 k-points, 5 steps): 50 s on 16 vCPUs (Intel Xeon)"}], "GGAs": [{"method": "AM05", "program": "VASP 6.6.1", "structure_from": "AM05", "calculation": "small strains", "values": {"bulk modulus": 167, "isotropic shear modulus": 126, "isotropic Young's modulus": 303}, "minus_measured": {"bulk modulus": -2, "isotropic shear modulus": 14, "isotropic Young's modulus": 26}}, {"method": "BLYP", "program": "our DFT code", "structure_from": "BLYP", "calculation": "small strains", "values": {"bulk modulus": 141, "isotropic shear modulus": 105, "isotropic Young's modulus": 252}, "minus_measured": {"bulk modulus": -28, "isotropic shear modulus": -7, "isotropic Young's modulus": -25}, "vCPU_hours": 0.34, "longest_run": "Our DFT code, BLYP relaxation in a fixed cell for the elastic constants (8 atoms, 2,420 k-points, 4 steps): 42 s on 16 vCPUs (Intel Xeon)"}, {"method": "PBE", "program": "our DFT code", "structure_from": "PBE", "calculation": "small strains", "values": {"bulk modulus": 156, "isotropic shear modulus": 118, "isotropic Young's modulus": 283}, "minus_measured": {"bulk modulus": -13, "isotropic shear modulus": 6, "isotropic Young's modulus": 6}, "vCPU_hours": 0.59, "longest_run": "Our DFT code, PBE relaxation in a fixed cell for the elastic constants (8 atoms, 2,645 k-points, 4 steps): 74 s on 16 vCPUs (Intel Xeon)"}, {"method": "PBEsol", "program": "our DFT code", "structure_from": "PBEsol", "calculation": "small strains", "values": {"bulk modulus": 166, "isotropic shear modulus": 125, "isotropic Young's modulus": 300}, "minus_measured": {"bulk modulus": -3, "isotropic shear modulus": 13, "isotropic Young's modulus": 23}, "vCPU_hours": 0.51, "longest_run": "Our DFT code, PBEsol relaxation in a fixed cell for the elastic constants (8 atoms, 2,645 k-points, 4 steps): 68 s on 16 vCPUs (Intel Xeon)"}, {"method": "PBEsol, Reuss's bound at 300 K, on the crystal relaxed again in that", "program": "Our DFT code; the learned potential PET-OMAD; the learned potential PET-MAD; the learned potential PET-OMat", "relaxed_again_from": "r²SCAN", "calculation": "quasi-harmonic phonons", "notes": ["Learned potentials only chose its wavevectors and screened its stability."], "values": {"bulk modulus": 159}, "details": {"bulk modulus": "and 164.7 at 0 K without vibrations"}, "minus_measured": {"bulk modulus": -10}, "vCPU_hours": 1.8, "longest_run": "Our DFT code, PBEsol single point (32 atoms, 72 k-points): 31 s on 16 vCPUs (AMD EPYC)"}, {"method": "revPBE", "program": "our DFT code", "structure_from": "revPBE", "calculation": "small strains", "values": {"bulk modulus": 150, "isotropic shear modulus": 115, "isotropic Young's modulus": 275}, "minus_measured": {"bulk modulus": -19, "isotropic shear modulus": 3, "isotropic Young's modulus": -2}, "vCPU_hours": 0.38, "longest_run": "Our DFT code, revPBE relaxation in a fixed cell for the elastic constants (8 atoms, 2,420 k-points, 4 steps): 44 s on 16 vCPUs (Intel Xeon)"}, {"method": "RPBE", "program": "our DFT code", "structure_from": "RPBE", "calculation": "small strains", "values": {"bulk modulus": 148, "isotropic shear modulus": 114, "isotropic Young's modulus": 272}, "minus_measured": {"bulk modulus": -21, "isotropic shear modulus": 2, "isotropic Young's modulus": -5}, "vCPU_hours": 0.29, "longest_run": "Our DFT code, RPBE relaxation in a fixed cell for the elastic constants (8 atoms, 2,420 k-points, 4 steps): 24 s on 16 vCPUs (AMD EPYC)"}], "GGAs with dispersion forces": [{"method": "BEEF-vdW", "program": "VASP 6.6.1", "structure_from": "BEEF-vdW", "calculation": "small strains", "values": {"bulk modulus": 157, "isotropic shear modulus": 119, "isotropic Young's modulus": 285}, "minus_measured": {"bulk modulus": -12, "isotropic shear modulus": 7, "isotropic Young's modulus": 8}}, {"method": "optB86b-vdW", "program": "VASP 6.6.1", "structure_from": "optB86b-vdW", "calculation": "small strains", "values": {"bulk modulus": 161, "isotropic shear modulus": 121, "isotropic Young's modulus": 291}, "minus_measured": {"bulk modulus": -8, "isotropic shear modulus": 9, "isotropic Young's modulus": 14}}, {"method": "optB88-vdW", "program": "VASP 6.6.1", "structure_from": "optB88-vdW", "calculation": "small strains", "values": {"bulk modulus": 156, "isotropic shear modulus": 116, "isotropic Young's modulus": 280}, "minus_measured": {"bulk modulus": -13, "isotropic shear modulus": 4, "isotropic Young's modulus": 3}}, {"method": "PBE+D3", "program": "our DFT code", "structure_from": "PBE+D3", "calculation": "small strains", "values": {"bulk modulus": 169, "isotropic shear modulus": 129, "isotropic Young's modulus": 309}, "minus_measured": {"bulk modulus": 0, "isotropic shear modulus": 17, "isotropic Young's modulus": 32}, "vCPU_hours": 0.52, "longest_run": "Our DFT code, PBE+D3 relaxation in a fixed cell for the elastic constants (8 atoms, 2,645 k-points, 5 steps): 62 s on 16 vCPUs (AMD EPYC)"}, {"method": "rev-vdW-DF2", "program": "VASP 6.6.1", "structure_from": "rev-vdW-DF2", "calculation": "small strains", "values": {"bulk modulus": 160, "isotropic shear modulus": 121, "isotropic Young's modulus": 289}, "minus_measured": {"bulk modulus": -9, "isotropic shear modulus": 9, "isotropic Young's modulus": 12}}, {"method": "revPBE+D3", "program": "our DFT code", "structure_from": "revPBE+D3", "calculation": "small strains", "values": {"bulk modulus": 175, "isotropic shear modulus": 136, "isotropic Young's modulus": 325}, "minus_measured": {"bulk modulus": 6, "isotropic shear modulus": 24, "isotropic Young's modulus": 48}, "vCPU_hours": 0.52, "longest_run": "Our DFT code, revPBE+D3 relaxation in a fixed cell for the elastic constants (8 atoms, 2,645 k-points, 5 steps): 55 s on 16 vCPUs (Intel Xeon)"}, {"method": "rVV10", "program": "VASP 6.6.1", "structure_from": "rVV10", "calculation": "small strains", "values": {"bulk modulus": 156, "isotropic shear modulus": 118, "isotropic Young's modulus": 283}, "minus_measured": {"bulk modulus": -13, "isotropic shear modulus": 6, "isotropic Young's modulus": 6}}, {"method": "vdW-DF-cx", "program": "VASP 6.6.1", "structure_from": "vdW-DF-cx", "calculation": "small strains", "values": {"bulk modulus": 164, "isotropic shear modulus": 124, "isotropic Young's modulus": 296}, "minus_measured": {"bulk modulus": -5, "isotropic shear modulus": 12, "isotropic Young's modulus": 19}}, {"method": "vdW-DF2", "program": "VASP 6.6.1", "structure_from": "vdW-DF2", "calculation": "small strains", "values": {"bulk modulus": 140, "isotropic shear modulus": 106, "isotropic Young's modulus": 254}, "minus_measured": {"bulk modulus": -29, "isotropic shear modulus": -6, "isotropic Young's modulus": -23}}, {"method": "vdW-DF3-opt2", "program": "VASP 6.6.1", "structure_from": "vdW-DF3-opt2", "calculation": "small strains", "values": {"bulk modulus": 161, "isotropic shear modulus": 121, "isotropic Young's modulus": 291}, "minus_measured": {"bulk modulus": -8, "isotropic shear modulus": 9, "isotropic Young's modulus": 14}}], "meta-GGAs": [{"method": "LAK", "program": "VASP 6.6.1", "structure_from": "LAK", "calculation": "small strains", "values": {"bulk modulus": 168, "isotropic shear modulus": 133, "isotropic Young's modulus": 315}, "minus_measured": {"bulk modulus": -1, "isotropic shear modulus": 21, "isotropic Young's modulus": 38}}, {"method": "MS2", "program": "VASP 6.6.1", "structure_from": "MS2", "calculation": "small strains", "values": {"bulk modulus": 168, "isotropic shear modulus": 130, "isotropic Young's modulus": 310}, "minus_measured": {"bulk modulus": -1, "isotropic shear modulus": 18, "isotropic Young's modulus": 33}}, {"method": "OFR2", "program": "VASP 6.6.1", "structure_from": "OFR2", "calculation": "small strains", "values": {"bulk modulus": 169, "isotropic shear modulus": 128, "isotropic Young's modulus": 306}, "minus_measured": {"bulk modulus": 0, "isotropic shear modulus": 16, "isotropic Young's modulus": 29}}, {"method": "revTPSS", "program": "VASP 6.6.1", "structure_from": "revTPSS", "calculation": "small strains", "values": {"bulk modulus": 166, "isotropic shear modulus": 126, "isotropic Young's modulus": 302}, "minus_measured": {"bulk modulus": -3, "isotropic shear modulus": 14, "isotropic Young's modulus": 25}}, {"method": "r²SCAN", "program": "our DFT code", "structure_from": "r²SCAN", "calculation": "small strains", "values": {"bulk modulus": 168, "isotropic shear modulus": 130, "isotropic Young's modulus": 310}, "minus_measured": {"bulk modulus": -1, "isotropic shear modulus": 18, "isotropic Young's modulus": 33}, "vCPU_hours": 0.54, "longest_run": "Our DFT code, r²SCAN relaxation in a fixed cell for the elastic constants (8 atoms, 2,645 k-points, 5 steps): 52 s on 16 vCPUs (AMD EPYC)"}, {"method": "r²SCAN", "program": "VASP 6.6.1", "structure_from": "r²SCAN", "calculation": "small strains", "values": {"bulk modulus": 168, "isotropic shear modulus": 130, "isotropic Young's modulus": 310}, "minus_measured": {"bulk modulus": -1, "isotropic shear modulus": 18, "isotropic Young's modulus": 33}}, {"method": "r²SCAN+D3", "program": "our DFT code", "structure_from": "r²SCAN+D3", "calculation": "small strains", "values": {"bulk modulus": 174, "isotropic shear modulus": 135, "isotropic Young's modulus": 322}, "minus_measured": {"bulk modulus": 5, "isotropic shear modulus": 23, "isotropic Young's modulus": 45}, "vCPU_hours": 0.74, "longest_run": "Our DFT code, r²SCAN+D3 relaxation in a fixed cell for the elastic constants (8 atoms, 2,645 k-points, 5 steps): 91 s on 16 vCPUs (AMD EPYC)"}, {"method": "r²SCAN+D4", "program": "our DFT code", "structure_from": "r²SCAN+D4", "calculation": "small strains", "values": {"bulk modulus": 171, "isotropic shear modulus": 133, "isotropic Young's modulus": 316}, "minus_measured": {"bulk modulus": 2, "isotropic shear modulus": 21, "isotropic Young's modulus": 39}, "vCPU_hours": 0.73, "longest_run": "Our DFT code, r²SCAN+D4 relaxation in a fixed cell for the elastic constants (8 atoms, 2,645 k-points, 5 steps): 86 s on 16 vCPUs (Intel Xeon)"}, {"method": "r²SCAN+rVV10", "program": "our DFT code", "structure_from": "r²SCAN+rVV10", "calculation": "small strains", "values": {"bulk modulus": 170, "isotropic shear modulus": 132, "isotropic Young's modulus": 315}, "minus_measured": {"bulk modulus": 1, "isotropic shear modulus": 20, "isotropic Young's modulus": 38}, "vCPU_hours": 0.57, "longest_run": "Our DFT code, r²SCAN+rVV10 relaxation in a fixed cell for the elastic constants (8 atoms, 2,645 k-points, 4 steps): 51 s on 16 vCPUs (AMD EPYC)"}, {"method": "r²SCAN, Reuss's bound at 300 K", "program": "Our DFT code; the learned potential PET-OMAD; the learned potential PET-MAD; the learned potential PET-OMat", "structure_from": "r²SCAN", "calculation": "quasi-harmonic phonons", "notes": ["Learned potentials only chose its wavevectors and screened its stability."], "values": {"bulk modulus": 161}, "details": {"bulk modulus": "and 166.9 at 0 K without vibrations"}, "minus_measured": {"bulk modulus": -8}, "vCPU_hours": 2.8, "longest_run": "Our DFT code, r²SCAN single point (32 atoms, 72 k-points): 84 s on 16 vCPUs (Intel Xeon)"}, {"method": "SCAN", "program": "VASP 6.6.1", "structure_from": "SCAN", "calculation": "small strains", "values": {"bulk modulus": 168, "isotropic shear modulus": 130, "isotropic Young's modulus": 310}, "minus_measured": {"bulk modulus": -1, "isotropic shear modulus": 18, "isotropic Young's modulus": 33}}], "hybrid functionals": [{"method": "B3LYP", "program": "our DFT code", "structure_from": "B3LYP", "calculation": "small strains in a hybrid", "notes": ["Our DFT code strained the relaxed crystal in B3LYP. Its stresses are corrected for a coarse k-mesh by runs of r²SCAN."], "caution": "Some of these results are doubtful; see the notes after them.", "values": {"bulk modulus": 163, "isotropic shear modulus": 121, "isotropic Young's modulus": 290}, "minus_measured": {"bulk modulus": -6, "isotropic shear modulus": 9, "isotropic Young's modulus": 13}, "vCPU_hours": 3.4, "longest_run": "Our DFT code, B3LYP relaxation in a fixed cell for the elastic constants (8 atoms, 162 k-points, 5 steps): 2.2 min on 16 vCPUs (AMD EPYC)", "notes_on_the_results": {"notes": ["With 300 k-points on the coarse mesh in place of 162, the bulk and shear moduli are 163 and 120 GPa, and single strains' stiffnesses move by up to 9%."]}}, {"method": "HSE06", "program": "our DFT code", "structure_from": "HSE06", "calculation": "small strains in HSE06", "notes": ["Our DFT code strained the relaxed crystal in HSE06. Its stresses are corrected for a coarse k-mesh by runs of r²SCAN."], "caution": "Some of these results are doubtful; see the notes after them.", "values": {"bulk modulus": 176, "isotropic shear modulus": 136, "isotropic Young's modulus": 325}, "minus_measured": {"bulk modulus": 7, "isotropic shear modulus": 24, "isotropic Young's modulus": 48}, "vCPU_hours": 3.7, "longest_run": "Our DFT code, HSE06 relaxation in a fixed cell for the elastic constants (8 atoms, 162 k-points, 6 steps): 2.7 min on 16 vCPUs (AMD EPYC)", "notes_on_the_results": {"notes": ["With 300 k-points on the coarse mesh in place of 162, the bulk and shear moduli are 176 and 136 GPa, and single strains' stiffnesses move by up to 2%."]}}, {"method": "HSE06+D3", "program": "our DFT code", "structure_from": "HSE06+D3", "calculation": "small strains in HSE06", "notes": ["Our DFT code strained the relaxed crystal in HSE06+D3. Its stresses are corrected for a coarse k-mesh by runs of r²SCAN+rVV10."], "caution": "Some of these results are doubtful; see the notes after them.", "values": {"bulk modulus": 194, "isotropic shear modulus": 153, "isotropic Young's modulus": 363}, "minus_measured": {"bulk modulus": 25, "isotropic shear modulus": 41, "isotropic Young's modulus": 86}, "vCPU_hours": 4.5, "longest_run": "Our DFT code, HSE06+D3 relaxation in a fixed cell for the elastic constants (8 atoms, 162 k-points, 5 steps): 3.9 min on 16 vCPUs (Intel Xeon)", "notes_on_the_results": {"notes": ["With 300 k-points on the coarse mesh in place of 162, the bulk and shear moduli are 194 and 153 GPa, and single strains' stiffnesses move by up to 2%."]}}, {"method": "HSEsol", "program": "our DFT code", "structure_from": "HSEsol", "calculation": "small strains in a hybrid", "notes": ["Our DFT code strained the relaxed crystal in HSEsol. Its stresses are corrected for a coarse k-mesh by runs of r²SCAN."], "caution": "Some of these results are doubtful; see the notes after them.", "values": {"bulk modulus": 184, "isotropic shear modulus": 141, "isotropic Young's modulus": 337}, "minus_measured": {"bulk modulus": 15, "isotropic shear modulus": 29, "isotropic Young's modulus": 60}, "vCPU_hours": 3.2, "longest_run": "Our DFT code, HSEsol relaxation in a fixed cell for the elastic constants (8 atoms, 162 k-points, 4 steps): 1.9 min on 16 vCPUs (Intel Xeon)", "notes_on_the_results": {"notes": ["With 300 k-points on the coarse mesh in place of 162, the bulk and shear moduli are 184 and 141 GPa, and single strains' stiffnesses move by up to 2%."]}}, {"method": "PBE0", "program": "our DFT code", "structure_from": "PBE0", "calculation": "small strains in a hybrid", "notes": ["Our DFT code strained the relaxed crystal in PBE0. Its stresses are corrected for a coarse k-mesh by runs of r²SCAN."], "caution": "Some of these results are doubtful; see the notes after them.", "values": {"bulk modulus": 178, "isotropic shear modulus": 136, "isotropic Young's modulus": 324}, "minus_measured": {"bulk modulus": 9, "isotropic shear modulus": 24, "isotropic Young's modulus": 47}, "vCPU_hours": 3.5, "longest_run": "Our DFT code, PBE0 relaxation in a fixed cell for the elastic constants (8 atoms, 162 k-points, 5 steps): 2.0 min on 16 vCPUs (AMD EPYC)", "notes_on_the_results": {"notes": ["With 300 k-points on the coarse mesh in place of 162, the bulk and shear moduli are 178 and 134 GPa, and single strains' stiffnesses move by up to 12%."]}}, {"method": "r²SCAN0", "program": "our DFT code", "structure_from": "r²SCAN0", "calculation": "small strains in a hybrid", "notes": ["Our DFT code strained the relaxed crystal in r²SCAN0. Its stresses are corrected for a coarse k-mesh by runs of r²SCAN."], "caution": "Some of these results are doubtful; see the notes after them.", "values": {"bulk modulus": 185, "isotropic shear modulus": 145, "isotropic Young's modulus": 345}, "minus_measured": {"bulk modulus": 16, "isotropic shear modulus": 33, "isotropic Young's modulus": 68}, "vCPU_hours": 5.5, "longest_run": "Our DFT code, r²SCAN0 relaxation in a fixed cell for the elastic constants (8 atoms, 162 k-points, 5 steps): 5.4 min on 16 vCPUs (Intel Xeon)", "notes_on_the_results": {"notes": ["With 300 k-points on the coarse mesh in place of 162, the bulk and shear moduli are 185 and 140 GPa, and single strains' stiffnesses move by up to 13%."]}}, {"method": "r²SCANh", "program": "our DFT code", "structure_from": "r²SCANh", "calculation": "small strains in a hybrid", "notes": ["Our DFT code strained the relaxed crystal in r²SCANh. Its stresses are corrected for a coarse k-mesh by runs of r²SCAN."], "caution": "Some of these results are doubtful; see the notes after them.", "values": {"bulk modulus": 176, "isotropic shear modulus": 136, "isotropic Young's modulus": 324}, "minus_measured": {"bulk modulus": 7, "isotropic shear modulus": 24, "isotropic Young's modulus": 47}, "vCPU_hours": 5.0, "longest_run": "Our DFT code, r²SCANh relaxation in a fixed cell for the elastic constants (8 atoms, 162 k-points, 5 steps): 5.5 min on 16 vCPUs (AMD EPYC)", "notes_on_the_results": {"notes": ["With 300 k-points on the coarse mesh in place of 162, the bulk and shear moduli are 175 and 135 GPa, and single strains' stiffnesses move by up to 3%."]}}], "the RPA": [{"method": "RPA", "program": "VASP 6.6.1; our DFT code", "structure_from": "r²SCAN", "calculation": "the RPA on the bulk modulus", "uncertainty_of_the_calculation": {"bulk modulus": 13}, "values": {"bulk modulus": 160}, "minus_measured": {"bulk modulus": -9}}]}, "without_a_value": [{"methods": ["AFQMC on the volume, on r²SCAN in our DFT code"], "why": "Our set-up doesn't run it: As it's set up here, AFQMC walks closed shells at one k-point, so it takes only an insulator without moments, and this crystal isn't one."}], "notes_on_the_results": {"notes_on_several_methods": [{"methods": ["B3LYP", "HSE06", "HSE06+D3", "HSEsol", "PBE0", "r²SCAN0", "r²SCANh"], "note": "r²SCAN has next to no gap there, so that correction is rough."}]}}